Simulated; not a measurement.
{"formula": "ZnAs2", "space_group": "P2_1/c", "property": "cell", "units": {"volume": "Å³ per atom", "a": "Å", "b": "Å", "c": "Å", "β": "degrees"}, "notes": ["The measured volume is a single paper's, mostly at room temperature, and other papers' can differ from it by 1 or 2%.", "A calculated cell leaves out zero-point and thermal expansion, unless its method names them.", "The starting structure is a measured one from the Crystallography Open Database, with 24 atoms in the primitive cell.", "The measured cell has been carried to the calculated one's setting, which needn't be its paper's.", "A method without structure_from relaxed the crystal itself. Its time sums all of its runs on this crystal, with any search of magnetic orders. A method with structure_from starts from that ground state, whose runs its time leaves out, and so does one with relaxed_again_from, which then relaxes the crystal by its own method. Runs on elements and free atoms, which many crystals share, are mostly left out too. Machines differ, so like runs' times can differ severalfold. K-points are counted before symmetry."], "measured": [{"quantity": "volume", "value": 23.29, "conditions": "at an unlisted temperature", "source": "Fleet, Acta Crystallographica B 30, 122, 1974; COD 2106677"}, {"quantity": "a", "value": 9.287, "conditions": "at an unlisted temperature", "source": "Fleet, Acta Crystallographica B 30, 122, 1974; COD 2106677"}, {"quantity": "b", "value": 7.691, "conditions": "at an unlisted temperature", "source": "Fleet, Acta Crystallographica B 30, 122, 1974; COD 2106677"}, {"quantity": "c", "value": 8.01, "conditions": "at an unlisted temperature", "source": "Fleet, Acta Crystallographica B 30, 122, 1974; COD 2106677"}, {"quantity": "β", "value": 102.28, "conditions": "at an unlisted temperature", "source": "Fleet, Acta Crystallographica B 30, 122, 1974; COD 2106677"}], "calculated": {"the local density approximation": [{"method": "LDA", "program": "our DFT code", "values": {"volume": 22.2, "a": 9.123, "b": 7.575, "c": 7.898, "β": 102.52}, "minus_measured": {"volume": -1.09, "a": -0.164, "b": -0.116, "c": -0.112, "β": 0.24}, "volume_above_measured_percent": -4.7, "vCPU_hours": 0.49, "longest_run": "Our DFT code, LDA single point (24 atoms, 3×3×3 k-mesh, spin-polarised): 29 s on 4 vCPUs (AMD EPYC)"}], "GGAs": [{"method": "AM05", "program": "VASP 6.6.1", "values": {"volume": 23.12, "a": 9.225, "b": 7.681, "c": 8.021, "β": 102.57}, "minus_measured": {"volume": -0.17, "a": -0.062, "b": -0.01, "c": 0.011, "β": 0.29}, "volume_above_measured_percent": -0.8}, {"method": "BLYP", "program": "our DFT code", "values": {"volume": 25.82, "a": 9.589, "b": 7.959, "c": 8.319, "β": 102.55}, "minus_measured": {"volume": 2.53, "a": 0.302, "b": 0.268, "c": 0.309, "β": 0.27}, "volume_above_measured_percent": 10.9, "vCPU_hours": 0.58, "longest_run": "Our DFT code, BLYP single point with band energies (24 atoms, 40 k-points, bands at 99 k-points): 40 s on 16 vCPUs (Intel Xeon)"}, {"method": "PBE", "program": "VASP 6.6.1", "values": {"volume": 24.25, "a": 9.378, "b": 7.803, "c": 8.148, "β": 102.57}, "minus_measured": {"volume": 0.96, "a": 0.091, "b": 0.112, "c": 0.138, "β": 0.29}, "volume_above_measured_percent": 4.1}, {"method": "PBE", "program": "our DFT code", "values": {"volume": 24.17, "a": 9.385, "b": 7.786, "c": 8.132, "β": 102.53}, "minus_measured": {"volume": 0.88, "a": 0.098, "b": 0.095, "c": 0.122, "β": 0.25}, "volume_above_measured_percent": 3.8, "vCPU_hours": 0.43, "longest_run": "Our DFT code, PBE single point (24 atoms, 3×3×3 k-mesh, spin-polarised): 27 s on 4 vCPUs (AMD EPYC)"}, {"method": "PBEsol", "program": "our DFT code", "values": {"volume": 22.94, "a": 9.223, "b": 7.654, "c": 7.989, "β": 102.53}, "minus_measured": {"volume": -0.35, "a": -0.064, "b": -0.037, "c": -0.021, "β": 0.25}, "volume_above_measured_percent": -1.5, "vCPU_hours": 0.56, "longest_run": "Our DFT code, PBEsol single point with band energies (24 atoms, 40 k-points, bands at 99 k-points): 34 s on 16 vCPUs (Intel Xeon)"}, {"method": "PBEsol", "program": "VASP 6.6.1", "values": {"volume": 22.97, "a": 9.21, "b": 7.664, "c": 8.003, "β": 102.57}, "minus_measured": {"volume": -0.32, "a": -0.077, "b": -0.027, "c": -0.007, "β": 0.29}, "volume_above_measured_percent": -1.4}, {"method": "revPBE", "program": "our DFT code", "values": {"volume": 24.82, "a": 9.467, "b": 7.856, "c": 8.206, "β": 102.54}, "minus_measured": {"volume": 1.53, "a": 0.18, "b": 0.165, "c": 0.196, "β": 0.26}, "volume_above_measured_percent": 6.6, "vCPU_hours": 0.47, "longest_run": "Our DFT code, revPBE single point with band energies (24 atoms, 40 k-points, bands at 99 k-points): 32 s on 16 vCPUs (AMD EPYC)"}, {"method": "RPBE", "program": "our DFT code", "values": {"volume": 25.08, "a": 9.498, "b": 7.883, "c": 8.234, "β": 102.53}, "minus_measured": {"volume": 1.79, "a": 0.211, "b": 0.192, "c": 0.224, "β": 0.25}, "volume_above_measured_percent": 7.7, "vCPU_hours": 0.52, "longest_run": "Our DFT code, RPBE relaxation (24 atoms, 36 k-points, 6 steps): 30 s on 16 vCPUs (Intel Xeon)"}], "GGAs with dispersion forces": [{"method": "BEEF-vdW", "program": "VASP 6.6.1", "values": {"volume": 24.76, "a": 9.462, "b": 7.846, "c": 8.201, "β": 102.52}, "minus_measured": {"volume": 1.47, "a": 0.175, "b": 0.155, "c": 0.191, "β": 0.24}, "volume_above_measured_percent": 6.3}, {"method": "optB86b-vdW", "program": "VASP 6.6.1", "values": {"volume": 23.51, "a": 9.299, "b": 7.71, "c": 8.061, "β": 102.54}, "minus_measured": {"volume": 0.22, "a": 0.012, "b": 0.019, "c": 0.051, "β": 0.26}, "volume_above_measured_percent": 0.9}, {"method": "optB88-vdW", "program": "VASP 6.6.1", "values": {"volume": 24.01, "a": 9.363, "b": 7.765, "c": 8.119, "β": 102.53}, "minus_measured": {"volume": 0.72, "a": 0.076, "b": 0.074, "c": 0.109, "β": 0.25}, "volume_above_measured_percent": 3.1}, {"method": "PBE+D3", "program": "our DFT code", "values": {"volume": 23.11, "a": 9.268, "b": 7.657, "c": 8.004, "β": 102.48}, "minus_measured": {"volume": -0.18, "a": -0.019, "b": -0.034, "c": -0.006, "β": 0.2}, "volume_above_measured_percent": -0.8, "vCPU_hours": 0.44, "longest_run": "Our DFT code, PBE+D3 single point with band energies (24 atoms, 40 k-points, bands at 99 k-points): 35 s on 16 vCPUs (AMD EPYC)"}, {"method": "rev-vdW-DF2", "program": "VASP 6.6.1", "values": {"volume": 23.66, "a": 9.315, "b": 7.731, "c": 8.078, "β": 102.53}, "minus_measured": {"volume": 0.37, "a": 0.028, "b": 0.04, "c": 0.068, "β": 0.25}, "volume_above_measured_percent": 1.6}, {"method": "revPBE+D3", "program": "our DFT code", "values": {"volume": 22.67, "a": 9.233, "b": 7.596, "c": 7.944, "β": 102.45}, "minus_measured": {"volume": -0.62, "a": -0.054, "b": -0.095, "c": -0.066, "β": 0.17}, "volume_above_measured_percent": -2.7, "vCPU_hours": 0.42, "longest_run": "Our DFT code, revPBE+D3 single point (24 atoms, 3×3×3 k-mesh, spin-polarised): 27 s on 4 vCPUs (AMD EPYC)"}, {"method": "rVV10", "program": "VASP 6.6.1", "values": {"volume": 24.58, "a": 9.458, "b": 7.814, "c": 8.176, "β": 102.5}, "minus_measured": {"volume": 1.29, "a": 0.171, "b": 0.123, "c": 0.166, "β": 0.22}, "volume_above_measured_percent": 5.5}, {"method": "vdW-DF-cx", "program": "VASP 6.6.1", "values": {"volume": 23.12, "a": 9.246, "b": 7.67, "c": 8.014, "β": 102.53}, "minus_measured": {"volume": -0.17, "a": -0.041, "b": -0.021, "c": 0.004, "β": 0.25}, "volume_above_measured_percent": -0.8}, {"method": "vdW-DF2", "program": "VASP 6.6.1", "values": {"volume": 26.68, "a": 9.714, "b": 8.029, "c": 8.409, "β": 102.52}, "minus_measured": {"volume": 3.39, "a": 0.427, "b": 0.338, "c": 0.399, "β": 0.24}, "volume_above_measured_percent": 14.5}, {"method": "vdW-DF3-opt2", "program": "VASP 6.6.1", "values": {"volume": 23.52, "a": 9.297, "b": 7.716, "c": 8.062, "β": 102.53}, "minus_measured": {"volume": 0.23, "a": 0.01, "b": 0.025, "c": 0.052, "β": 0.25}, "volume_above_measured_percent": 1.0}], "meta-GGAs": [{"method": "LAK", "program": "VASP 6.6.1", "values": {"volume": 24.55, "a": 9.429, "b": 7.839, "c": 8.164, "β": 102.44}, "minus_measured": {"volume": 1.26, "a": 0.142, "b": 0.148, "c": 0.154, "β": 0.16}, "volume_above_measured_percent": 5.4}, {"method": "MS2", "program": "VASP 6.6.1", "values": {"volume": 22.82, "a": 9.2, "b": 7.652, "c": 7.97, "β": 102.49}, "minus_measured": {"volume": -0.47, "a": -0.087, "b": -0.039, "c": -0.04, "β": 0.21}, "volume_above_measured_percent": -2.0}, {"method": "OFR2", "program": "VASP 6.6.1", "values": {"volume": 22.79, "a": 9.193, "b": 7.645, "c": 7.971, "β": 102.51}, "minus_measured": {"volume": -0.5, "a": -0.094, "b": -0.046, "c": -0.039, "β": 0.23}, "volume_above_measured_percent": -2.2}, {"method": "revTPSS", "program": "VASP 6.6.1", "values": {"volume": 23.26, "a": 9.276, "b": 7.686, "c": 8.019, "β": 102.49}, "minus_measured": {"volume": -0.03, "a": -0.011, "b": -0.005, "c": 0.009, "β": 0.21}, "volume_above_measured_percent": -0.1}, {"method": "r²SCAN", "program": "our DFT code", "values": {"volume": 23.25, "a": 9.274, "b": 7.69, "c": 8.015, "β": 102.48}, "minus_measured": {"volume": -0.04, "a": -0.013, "b": -0.001, "c": 0.005, "β": 0.2}, "volume_above_measured_percent": -0.2, "vCPU_hours": 0.55, "longest_run": "Our DFT code, r²SCAN single point with band energies (24 atoms, 40 k-points, bands at 99 k-points): 35 s on 16 vCPUs (AMD EPYC)"}, {"method": "r²SCAN", "program": "VASP 6.6.1", "values": {"volume": 23.27, "a": 9.266, "b": 7.694, "c": 8.026, "β": 102.51}, "minus_measured": {"volume": -0.02, "a": -0.021, "b": 0.003, "c": 0.016, "β": 0.23}, "volume_above_measured_percent": -0.1}, {"method": "r²SCAN+D3", "program": "our DFT code", "values": {"volume": 22.83, "a": 9.223, "b": 7.638, "c": 7.965, "β": 102.47}, "minus_measured": {"volume": -0.46, "a": -0.064, "b": -0.053, "c": -0.045, "β": 0.19}, "volume_above_measured_percent": -2.0, "vCPU_hours": 0.68, "longest_run": "Our DFT code, r²SCAN+D3 single point with band energies (24 atoms, 40 k-points, bands at 99 k-points): 40 s on 16 vCPUs (AMD EPYC)"}, {"method": "r²SCAN+D4", "program": "our DFT code", "values": {"volume": 22.95, "a": 9.239, "b": 7.653, "c": 7.98, "β": 102.48}, "minus_measured": {"volume": -0.34, "a": -0.048, "b": -0.038, "c": -0.03, "β": 0.2}, "volume_above_measured_percent": -1.5, "vCPU_hours": 0.58, "longest_run": "Our DFT code, r²SCAN+D4 single point with band energies (24 atoms, 40 k-points, bands at 99 k-points): 42 s on 16 vCPUs (AMD EPYC)"}, {"method": "r²SCAN+rVV10", "program": "our DFT code", "values": {"volume": 22.94, "a": 9.239, "b": 7.65, "c": 7.976, "β": 102.47}, "minus_measured": {"volume": -0.35, "a": -0.048, "b": -0.041, "c": -0.034, "β": 0.19}, "volume_above_measured_percent": -1.5, "vCPU_hours": 0.69, "longest_run": "Our DFT code, r²SCAN+rVV10 single point with band energies (24 atoms, 40 k-points, bands at 99 k-points): 44 s on 16 vCPUs (Intel Xeon)"}, {"method": "r²SCAN-L", "program": "VASP 6.6.1", "values": {"volume": 23.77, "a": 9.337, "b": 7.746, "c": 8.078, "β": 102.49}, "minus_measured": {"volume": 0.48, "a": 0.05, "b": 0.055, "c": 0.068, "β": 0.21}, "volume_above_measured_percent": 2.0}, {"method": "SCAN", "program": "VASP 6.6.1", "values": {"volume": 23.19, "a": 9.245, "b": 7.693, "c": 8.015, "β": 102.52}, "minus_measured": {"volume": -0.1, "a": -0.042, "b": 0.002, "c": 0.005, "β": 0.24}, "volume_above_measured_percent": -0.5}], "hybrid functionals": [{"method": "B3LYP", "program": "our DFT code", "values": {"volume": 24.85, "a": 9.478, "b": 7.857, "c": 8.204, "β": 102.52}, "minus_measured": {"volume": 1.56, "a": 0.191, "b": 0.166, "c": 0.194, "β": 0.24}, "volume_above_measured_percent": 6.7, "vCPU_hours": 2.7, "longest_run": "Our DFT code, B3LYP relaxation (24 atoms, 18 k-points, 6 steps): 4.1 min on 16 vCPUs (AMD EPYC)"}, {"method": "HSE06", "program": "our DFT code", "values": {"volume": 23.65, "a": 9.316, "b": 7.744, "c": 8.06, "β": 102.5}, "minus_measured": {"volume": 0.36, "a": 0.029, "b": 0.053, "c": 0.05, "β": 0.22}, "volume_above_measured_percent": 1.6, "vCPU_hours": 2.1, "longest_run": "Our DFT code, HSE06 relaxation (24 atoms, 18 k-points, 5 steps): 3.7 min on 16 vCPUs (Intel Xeon)"}, {"method": "HSE06", "program": "VASP 6.6.1", "values": {"volume": 23.52, "a": 9.313, "b": 7.721, "c": 8.041, "β": 102.49}, "minus_measured": {"volume": 0.23, "a": 0.026, "b": 0.03, "c": 0.031, "β": 0.21}, "volume_above_measured_percent": 1.0}, {"method": "HSE06+D3", "program": "our DFT code", "values": {"volume": 22.54, "a": 9.188, "b": 7.604, "c": 7.928, "β": 102.45}, "minus_measured": {"volume": -0.75, "a": -0.099, "b": -0.087, "c": -0.082, "β": 0.17}, "volume_above_measured_percent": -3.2, "vCPU_hours": 1.9, "longest_run": "Our DFT code, HSE06 single point with band energies (24 atoms, 30 k-points, bands at 2 k-points): 93 s on 32 vCPUs (Intel Xeon)"}, {"method": "HSEsol", "program": "our DFT code", "values": {"volume": 22.85, "a": 9.208, "b": 7.658, "c": 7.966, "β": 102.48}, "minus_measured": {"volume": -0.44, "a": -0.079, "b": -0.033, "c": -0.044, "β": 0.2}, "volume_above_measured_percent": -1.9, "vCPU_hours": 9.0, "longest_run": "Our DFT code, HSEsol relaxation (24 atoms, 18 k-points, 5 steps): 23 min on 16 vCPUs (Intel Xeon)"}, {"method": "PBE0", "program": "our DFT code", "values": {"volume": 23.58, "a": 9.308, "b": 7.736, "c": 8.05, "β": 102.49}, "minus_measured": {"volume": 0.29, "a": 0.021, "b": 0.045, "c": 0.04, "β": 0.21}, "volume_above_measured_percent": 1.2, "vCPU_hours": 2.2, "longest_run": "Our DFT code, PBE0 relaxation (24 atoms, 18 k-points, 5 steps): 2.8 min on 16 vCPUs (AMD EPYC)"}, {"method": "r²SCAN0", "program": "our DFT code", "values": {"volume": 23.12, "a": 9.251, "b": 7.687, "c": 7.993, "β": 102.47}, "minus_measured": {"volume": -0.17, "a": -0.036, "b": -0.004, "c": -0.017, "β": 0.19}, "volume_above_measured_percent": -0.7, "vCPU_hours": 2.8, "longest_run": "Our DFT code, r²SCAN0 relaxation (24 atoms, 18 k-points, 5 steps): 4.7 min on 16 vCPUs (Intel Xeon)"}, {"method": "r²SCANh", "program": "our DFT code", "values": {"volume": 23.2, "a": 9.264, "b": 7.692, "c": 8.003, "β": 102.47}, "minus_measured": {"volume": -0.09, "a": -0.023, "b": 0.001, "c": -0.007, "β": 0.19}, "volume_above_measured_percent": -0.4, "vCPU_hours": 2.0, "longest_run": "Our DFT code, r²SCANh relaxation (24 atoms, 18 k-points, 4 steps): 1.8 min on 16 vCPUs (AMD EPYC)"}]}, "without_a_value": [{"methods": ["r²SCAN in ABINIT"], "why": "It gave no result. Our own script stopped ABINIT's run of band energies, because its log had been silent for 30 minutes. But ABINIT logs only the first k-point of such a run, so it was probably still working. That is listed as an error, though the stop was ours."}]}